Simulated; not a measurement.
{"formula": "Na2S", "space_group": "Fm-3m", "property": "formation and cohesive energy", "units": {"formation energy": "eV per atom", "cohesive energy": "eV per atom"}, "notes": ["A measured enthalpy of formation is usually for about 298 K, and from the elements in their standard states. It includes zero-point motion and the heat that the compound and its elements take up from 0 K, which a calculated formation energy leaves out.", "The measured volume is a single paper's, mostly at room temperature, and other papers' can differ from it by 1 or 2%.", "The starting structure is a measured one from the Crystallography Open Database, with 3 atoms in the primitive cell.", "A method without structure_from relaxed the crystal itself. Its time sums all of its runs on this crystal, with any search of magnetic orders. A method with structure_from starts from that ground state, whose runs its time leaves out, and so does one with relaxed_again_from, which then relaxes the crystal by its own method. Runs on elements and free atoms, which many crystals share, are mostly left out too. Machines differ, so like runs' times can differ severalfold. K-points are counted before symmetry."], "measured": [{"quantity": "enthalpy of formation", "value": -1.26, "conditions": "at 298 K, taken here to be of the form with space group Fm-3m", "source": "quoted by Geng et al., 2019"}, {"quantity": "cohesive energy", "value": 2.96, "conditions": "as an enthalpy, which we made from the first enthalpy of formation above and the elements' measured enthalpies of atomisation at 298 K", "source": "for the elements, Cox et al., CODATA Key Values for Thermodynamics, 1989", "remark": "Vibrations, and the free atoms' spin–orbit coupling, usually put such a value below the cohesive energy that is calculated without them, most of all with light or with heavy elements."}], "calculated": {"learned potentials": [{"method": "MACE-MPA-0 (a learned potential that was trained on PBE), at its own relaxed structure and not DFT's", "program": "UPET 0.3.1; MACE 0.3.16; ASE 3.30", "values": {"formation energy": -1.081}, "minus_measured": {"formation energy": 0.179}, "vCPU_hours": 0.29, "longest_run": "The learned potentials MACE-MPA-0, PET-MAD, PET-OMat and PET-OMATPES, relaxation in each (32 atoms): 1.9 min on 4 vCPUs (AMD EPYC)", "time_is_shared_with": ["PET-MAD", "PET-OMATPES", "PET-OMat"]}, {"method": "PET-MAD (a learned potential that was trained on r²SCAN), at its own relaxed structure and not DFT's", "program": "UPET 0.3.1; MACE 0.3.16; ASE 3.30", "values": {"formation energy": -1.28}, "minus_measured": {"formation energy": -0.02}, "vCPU_hours": 0.29, "longest_run": "The learned potentials MACE-MPA-0, PET-MAD, PET-OMat and PET-OMATPES, relaxation in each (32 atoms): 1.9 min on 4 vCPUs (AMD EPYC)", "time_is_shared_with": ["PET-OMATPES", "PET-OMat", "MACE-MPA-0"]}, {"method": "PET-OMat (a learned potential that was trained on PBE), at its own relaxed structure and not DFT's", "program": "UPET 0.3.1; MACE 0.3.16; ASE 3.30", "values": {"formation energy": -1.073}, "minus_measured": {"formation energy": 0.187}, "vCPU_hours": 0.29, "longest_run": "The learned potentials MACE-MPA-0, PET-MAD, PET-OMat and PET-OMATPES, relaxation in each (32 atoms): 1.9 min on 4 vCPUs (AMD EPYC)", "time_is_shared_with": ["PET-MAD", "PET-OMATPES", "MACE-MPA-0"]}, {"method": "PET-OMATPES (a learned potential that was trained on r²SCAN), at its own relaxed structure and not DFT's", "program": "UPET 0.3.1; MACE 0.3.16; ASE 3.30", "values": {"formation energy": -1.277}, "minus_measured": {"formation energy": -0.017}, "vCPU_hours": 0.29, "longest_run": "The learned potentials MACE-MPA-0, PET-MAD, PET-OMat and PET-OMATPES, relaxation in each (32 atoms): 1.9 min on 4 vCPUs (AMD EPYC)", "time_is_shared_with": ["PET-MAD", "PET-OMat", "MACE-MPA-0"]}], "the local density approximation": [{"method": "LDA", "program": "our DFT code", "notes": ["Its PAW files were made for PBE, and in tests two programs' LDA formation energies typically differed by 0.01 eV per atom, and by 0.02 in oxides."], "values": {"formation energy": -1.122}, "minus_measured": {"formation energy": 0.138}, "volume_above_measured_percent": -7.3, "vCPU_hours": 0.0056, "longest_run": "Our DFT code, LDA single point (3 atoms, 5×5×5 k-mesh, spin-polarised): 1 s on 4 vCPUs (AMD EPYC)"}], "GGAs": [{"method": "BLYP", "program": "our DFT code", "values": {"formation energy": -1.226}, "minus_measured": {"formation energy": 0.034}, "volume_above_measured_percent": 3.6, "vCPU_hours": 0.0067, "longest_run": "Our DFT code, BLYP relaxation (3 atoms, 5×5×5 k-mesh, 5 steps): 2 s on 4 vCPUs (AMD EPYC)"}, {"method": "PBE", "program": "VASP 6.6.1", "values": {"formation energy": -1.08}, "minus_measured": {"formation energy": 0.18}, "volume_above_measured_percent": 1.1}, {"method": "PBE", "program": "our DFT code", "values": {"formation energy": -1.083}, "minus_measured": {"formation energy": 0.177}, "volume_above_measured_percent": 0.9, "vCPU_hours": 0.0056, "longest_run": "Our DFT code, PBE single point (3 atoms, 5×5×5 k-mesh, spin-polarised): 1 s on 4 vCPUs (AMD EPYC)"}, {"method": "PBEsol", "program": "our DFT code", "values": {"formation energy": -1.072}, "minus_measured": {"formation energy": 0.188}, "volume_above_measured_percent": -2.0, "vCPU_hours": 0.0056, "longest_run": "Our DFT code, PBEsol single point (3 atoms, 5×5×5 k-mesh, spin-polarised): 1 s on 4 vCPUs (AMD EPYC)"}, {"method": "PBEsol", "program": "VASP 6.6.1", "values": {"formation energy": -1.068}, "minus_measured": {"formation energy": 0.192}, "volume_above_measured_percent": -1.8}, {"method": "revPBE", "program": "our DFT code", "values": {"formation energy": -1.049}, "minus_measured": {"formation energy": 0.211}, "volume_above_measured_percent": 5.4, "vCPU_hours": 0.0067, "longest_run": "Our DFT code, revPBE relaxation (3 atoms, 5×5×5 k-mesh, 5 steps): 2 s on 4 vCPUs (AMD EPYC)"}, {"method": "RPBE", "program": "our DFT code", "values": {"formation energy": -1.046}, "minus_measured": {"formation energy": 0.214}, "volume_above_measured_percent": 6.0, "vCPU_hours": 0.0067, "longest_run": "Our DFT code, RPBE relaxation (3 atoms, 5×5×5 k-mesh, 5 steps): 2 s on 4 vCPUs (AMD EPYC)"}], "GGAs with dispersion forces": [{"method": "BEEF-vdW", "program": "VASP 6.6.1", "values": {"formation energy": -1.14}, "minus_measured": {"formation energy": 0.12}, "volume_above_measured_percent": 1.4}, {"method": "optB86b-vdW", "program": "VASP 6.6.1", "values": {"formation energy": -1.146}, "minus_measured": {"formation energy": 0.114}, "volume_above_measured_percent": -1.2}, {"method": "optB88-vdW", "program": "VASP 6.6.1", "values": {"formation energy": -1.215}, "minus_measured": {"formation energy": 0.045}, "volume_above_measured_percent": -1.5}, {"method": "PBE+D3", "program": "our DFT code", "values": {"formation energy": -1.15}, "minus_measured": {"formation energy": 0.11}, "volume_above_measured_percent": -4.8, "vCPU_hours": 0.0067, "longest_run": "Our DFT code, PBE+D3 single point (3 atoms, 5×5×5 k-mesh, spin-polarised): 1 s on 4 vCPUs (AMD EPYC)"}, {"method": "rev-vdW-DF2", "program": "VASP 6.6.1", "values": {"formation energy": -1.14}, "minus_measured": {"formation energy": 0.12}, "volume_above_measured_percent": -1.0}, {"method": "revPBE+D3", "program": "our DFT code", "values": {"formation energy": -1.183}, "minus_measured": {"formation energy": 0.077}, "volume_above_measured_percent": -5.7, "vCPU_hours": 0.0067, "longest_run": "Our DFT code, revPBE+D3 single point (3 atoms, 5×5×5 k-mesh, spin-polarised): 1 s on 4 vCPUs (AMD EPYC)"}, {"method": "rVV10", "program": "VASP 6.6.1", "values": {"formation energy": -1.172}, "minus_measured": {"formation energy": 0.088}, "volume_above_measured_percent": -1.2}, {"method": "vdW-DF-cx", "program": "VASP 6.6.1", "values": {"formation energy": -1.109}, "minus_measured": {"formation energy": 0.151}, "volume_above_measured_percent": 0.8}, {"method": "vdW-DF2", "program": "VASP 6.6.1", "values": {"formation energy": -1.303}, "minus_measured": {"formation energy": -0.043}, "volume_above_measured_percent": 1.7}, {"method": "vdW-DF3-opt2", "program": "VASP 6.6.1", "values": {"formation energy": -1.139}, "minus_measured": {"formation energy": 0.121}, "volume_above_measured_percent": -2.2}, {"method": "BEEF-vdW, with its ensemble's spread", "program": "VASP 6.6.1", "relaxed_again_from": "r²SCAN", "uncertainty_of_the_calculation": {"formation energy": 0.17}, "values": {"formation energy": -1.14}, "minus_measured": {"formation energy": 0.12}}], "meta-GGAs": [{"method": "LAK", "program": "VASP 6.6.1", "values": {"formation energy": -1.314}, "minus_measured": {"formation energy": -0.054}, "volume_above_measured_percent": -3.7}, {"method": "MS2", "program": "VASP 6.6.1", "values": {"formation energy": -1.187}, "minus_measured": {"formation energy": 0.073}, "volume_above_measured_percent": -3.0}, {"method": "OFR2", "program": "VASP 6.6.1", "notes": ["In our tests this functional took one or more elements, which it isn't run on, to energies that seem too low by over 0.1 eV per atom. A compound could do the same."], "values": {"formation energy": -1.132}, "minus_measured": {"formation energy": 0.128}, "volume_above_measured_percent": -3.7}, {"method": "revTPSS", "program": "VASP 6.6.1", "notes": ["In our tests this functional took one or more elements, which it isn't run on, to energies that seem too low by over 0.1 eV per atom. A compound could do the same."], "values": {"formation energy": -1.133}, "minus_measured": {"formation energy": 0.127}, "volume_above_measured_percent": 0.7}, {"method": "r²SCAN", "program": "our DFT code", "values": {"formation energy": -1.274, "cohesive energy": 2.98}, "minus_measured": {"formation energy": -0.014, "cohesive energy": 0.02}, "volume_above_measured_percent": -1.7, "vCPU_hours": 0.02, "longest_run": "Our DFT code, r²SCAN single point with band energies (3 atoms, 5×5×5 k-mesh, bands at 9 k-points): 5 s on 4 vCPUs (AMD EPYC)"}, {"method": "r²SCAN", "program": "VASP 6.6.1", "values": {"formation energy": -1.287, "cohesive energy": 2.98}, "minus_measured": {"formation energy": -0.027, "cohesive energy": 0.02}, "volume_above_measured_percent": -2.3}, {"method": "r²SCAN", "program": "ABINIT 10.8.3", "values": {"formation energy": -1.272}, "minus_measured": {"formation energy": -0.012}, "volume_above_measured_percent": -1.0}, {"method": "r²SCAN+D3", "program": "our DFT code", "values": {"formation energy": -1.306}, "minus_measured": {"formation energy": -0.046}, "volume_above_measured_percent": -4.3, "vCPU_hours": 0.0089, "longest_run": "Our DFT code, r²SCAN+D3 single point (3 atoms, 5×5×5 k-mesh, spin-polarised): 2 s on 4 vCPUs (AMD EPYC)"}, {"method": "r²SCAN+D4", "program": "our DFT code", "values": {"formation energy": -1.271}, "minus_measured": {"formation energy": -0.011}, "volume_above_measured_percent": -2.4, "vCPU_hours": 0.0078, "longest_run": "Our DFT code, r²SCAN+D4 single point (3 atoms, 5×5×5 k-mesh, spin-polarised): 2 s on 4 vCPUs (AMD EPYC)"}, {"method": "r²SCAN+rVV10", "program": "our DFT code", "values": {"formation energy": -1.271, "cohesive energy": 3.05}, "minus_measured": {"formation energy": -0.011, "cohesive energy": 0.09}, "volume_above_measured_percent": -2.8, "vCPU_hours": 0.017, "longest_run": "Our DFT code, r²SCAN+rVV10 single point (3 atoms, 5×5×5 k-mesh, spin-polarised): 4 s on 4 vCPUs (AMD EPYC)"}, {"method": "r²SCAN-L", "program": "VASP 6.6.1", "notes": ["In our tests this functional took one or more elements, which it isn't run on, to energies that seem too low by over 0.1 eV per atom. A compound could do the same."], "values": {"formation energy": -1.238}, "minus_measured": {"formation energy": 0.022}, "volume_above_measured_percent": -3.7}, {"method": "SCAN", "program": "VASP 6.6.1", "values": {"formation energy": -1.292}, "minus_measured": {"formation energy": -0.032}, "volume_above_measured_percent": -3.7}], "hybrid functionals": [{"method": "B3LYP", "program": "our DFT code", "values": {"formation energy": -1.316}, "minus_measured": {"formation energy": -0.056}, "volume_above_measured_percent": 0.5, "vCPU_hours": 0.084, "longest_run": "Our DFT code, B3LYP relaxation (3 atoms, 4×4×4 k-mesh, 4 steps): 10 s on 16 vCPUs (Intel Xeon)"}, {"method": "HSE06", "program": "our DFT code", "values": {"formation energy": -1.172}, "minus_measured": {"formation energy": 0.088}, "volume_above_measured_percent": -1.2, "vCPU_hours": 0.12, "longest_run": "Our DFT code, HSE06 relaxation (3 atoms, 4×4×4 k-mesh, 3 steps): 21 s on 16 vCPUs (AMD EPYC)"}, {"method": "HSE06", "program": "VASP 6.6.1", "values": {"formation energy": -1.164}, "minus_measured": {"formation energy": 0.096}, "volume_above_measured_percent": -0.3}, {"method": "HSE06+D3", "program": "our DFT code", "values": {"formation energy": -1.27}, "minus_measured": {"formation energy": -0.01}, "volume_above_measured_percent": -8.4, "vCPU_hours": 0.061, "longest_run": "Our DFT code, HSE06+D3 relaxation (3 atoms, 4×4×4 k-mesh, 4 steps): 5 s on 16 vCPUs (AMD EPYC)"}, {"method": "HSEsol", "program": "our DFT code", "values": {"formation energy": -1.175}, "minus_measured": {"formation energy": 0.085}, "volume_above_measured_percent": -3.2, "vCPU_hours": 0.16, "longest_run": "Our DFT code, HSEsol relaxation (3 atoms, 4×4×4 k-mesh, 4 steps): 19 s on 16 vCPUs (Intel Xeon)"}, {"method": "PBE0", "program": "our DFT code", "values": {"formation energy": -1.186}, "minus_measured": {"formation energy": 0.074}, "volume_above_measured_percent": -1.1, "vCPU_hours": 0.11, "longest_run": "Our DFT code, PBE0 relaxation (3 atoms, 4×4×4 k-mesh, 4 steps): 13 s on 16 vCPUs (Intel Xeon)"}, {"method": "r²SCAN0", "program": "our DFT code", "values": {"formation energy": -1.31}, "minus_measured": {"formation energy": -0.05}, "volume_above_measured_percent": -2.4, "vCPU_hours": 0.077, "longest_run": "Our DFT code, r²SCAN0 relaxation (3 atoms, 4×4×4 k-mesh, 4 steps): 7 s on 16 vCPUs (Intel Xeon)"}, {"method": "r²SCANh", "program": "our DFT code", "values": {"formation energy": -1.289}, "minus_measured": {"formation energy": -0.029}, "volume_above_measured_percent": -1.7, "vCPU_hours": 0.059, "longest_run": "Our DFT code, r²SCANh relaxation (3 atoms, 4×4×4 k-mesh, 2 steps): 5 s on 16 vCPUs (Intel Xeon)"}], "the RPA": [{"method": "RPA", "program": "VASP 6.6.1", "structure_from": "r²SCAN", "uncertainty_of_the_calculation": {"formation energy": 0.03, "cohesive energy": 0.05}, "notes": ["The RPA's orbitals, r²SCAN's and not PBEsol's, were chosen here partly because they matched measured energies and volumes slightly better, in tests that may have included this crystal.", "In our tests on seven salts of Na, the RPA's formation energies on r²SCAN's orbitals were lower in VASP than in a second program, by 0.02 to 0.04 eV per atom."], "values": {"formation energy": -1.33, "cohesive energy": 2.91}, "minus_measured": {"formation energy": -0.07, "cohesive energy": -0.05}}], "quantum Monte Carlo and coupled clusters": [{"method": "AFQMC", "program": "Our DFT code; VASP 6.6.1", "structure_from": "r²SCAN", "uncertainty_of_the_calculation": {"cohesive energy": 0.06}, "notes": ["Our DFT code calculated the energy by auxiliary-field quantum Monte Carlo (AFQMC) for the structure that r²SCAN relaxed, in a supercell of 12 atoms at one k-point, with a basis made from PBEsol's orbitals. VASP carried it to the infinite crystal by the random-phase approximation (RPA) on Hartree–Fock orbitals."], "values": {"cohesive energy": 3.05}, "minus_measured": {"cohesive energy": 0.09}}, {"method": "diffusion Monte Carlo", "program": "QMCPACK 4.4.0; Quantum ESPRESSO 7.5", "structure_from": "r²SCAN", "uncertainty_of_the_calculation": {"cohesive energy": 0.07}, "values": {"cohesive energy": 3.0}, "minus_measured": {"cohesive energy": 0.04}}]}, "without_a_value": [{"methods": ["AM05 in VASP"], "why": "It ran, and gave no value of this that we count. Its report says: Elemental S couldn't be calculated in AM05, so there is no formation energy."}]}